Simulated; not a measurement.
{"formula": "Fe3C", "space_group": "Pnma", "property": "thermal expansion", "units": {"linear thermal expansion": "10⁻⁶/K"}, "notes": ["The starting structure is a measured one from the Crystallography Open Database, with 16 atoms in the primitive cell.", "Each ground state has the lowest of a few collinear magnetic orders, which needn't be the real crystal's.", "A method without structure_from relaxed the crystal itself. Its time sums all of its runs on this crystal, with any search of magnetic orders. A method with structure_from starts from that ground state, whose runs its time leaves out, and so does one with relaxed_again_from, which then relaxes the crystal by its own method. Runs on elements and free atoms, which many crystals share, are mostly left out too. Machines differ, so like runs' times can differ severalfold. K-points are counted before symmetry."], "measured": [{"quantity": "linear thermal expansion", "value": 4.33, "conditions": "roughly, lowered by an Invar effect, at 300 K, by neutron powder diffraction", "source": "quoted by Wood et al., Journal of Applied Crystallography, 2004"}], "calculated": {"learned potentials": [{"method": "PET-OMat, quasi-harmonic to first order, on a structure that the potential relaxed and DFT didn't, at 300 K", "program": "the learned potential PET-OMat", "relaxed_again_from": "r²SCAN", "calculation": "quasi-harmonic phonons in a learned potential", "qualified_as": {"linear thermal expansion": "a mean over directions"}, "notes": ["This first-order formula was chosen here over the full quasi-harmonic one because it matched measured expansions better, and this crystal may have been among those compared."], "values": {"linear thermal expansion": 13.5}, "minus_measured": {"linear thermal expansion": 9.2}, "vCPU_hours": 0.18, "longest_run": "The learned potential PET-OMat, relaxation, and quasi-harmonic phonons in supercells (16-atom unit cell): 2.5 min on 4 vCPUs (AMD EPYC)", "notes_on_the_results": {"notes": ["The axes are those of its cell in Pnma, with a = 5.02, b = 6.70 and c = 4.48 Å. The values along them are very unsure: the length of our pulls alone can part two equivalent directions by 10 × 10⁻⁶/K, as it did when hcp Zr was treated as orthorhombic. It leaves out electrons, spins, defects, melting and other changes of phase, and any anharmonicity beyond the modes' shift with strain."]}}], "GGAs": [{"method": "PBEsol, quasi-harmonic to first order, at 300 K, on the crystal relaxed again in that", "program": "The DFT code; the learned potential PET-OMat", "relaxed_again_from": "r²SCAN", "calculation": "quasi-harmonic phonons", "magnetic_order_of_its_ground_state": "ferromagnetic", "qualified_as": {"linear thermal expansion": "a mean over directions"}, "notes": ["Learned potentials only chose its wavevectors and screened its stability.", "This first-order formula was chosen here over the full quasi-harmonic one because it matched measured expansions better, and this crystal may have been among those compared."], "values": {"linear thermal expansion": 7.43}, "minus_measured": {"linear thermal expansion": 3.1}, "vCPU_hours": 62, "longest_run": "PBEsol single point (32 atoms, 100 k-points, spin-polarised): 8.1 min on 16 vCPUs (Intel Xeon)", "notes_on_the_results": {"notes": ["In our test the first-order coefficient in plain PBEsol was 12% too low for Ti, and 14% for Cu."]}}]}, "without_a_value": [{"methods": ["quasi-harmonic phonons (functional: r2SCAN), on r²SCAN"], "why": "It ran, and gave no value of this that we count. Its report says: The expansion isn't settled, since its modes vary too much over the zone: a set of wavevectors and a finer one give mean linear coefficients of 7.5 and 10.9 × 10⁻⁶/K."}, {"methods": ["quasi-harmonic phonons in a learned potential (potential: PET-MAD), on r²SCAN"], "why": "Our set-up doesn't run it: PET-MAD learned from calculations without spin."}, {"methods": ["quasi-harmonic phonons in a learned potential (potential: PET-OMAD), on r²SCAN"], "why": "Our set-up doesn't run it: PET-OMAD learned from calculations without spin."}]}